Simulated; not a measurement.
{"formula": "CuFeS2", "space_group": "I-42d", "property": "cell", "units": {"volume": "Å³ per atom", "a": "Å", "c": "Å"}, "notes": ["The measured volume is a single paper's, mostly at room temperature, and other papers' can differ from it by 1 or 2%.", "A calculated cell leaves out zero-point and thermal expansion, unless its method names them.", "The starting structure is a measured one from the Crystallography Open Database, with 8 atoms in the primitive cell.", "The ground states with a U are in PBE+U (U = 3.5 eV on Fe).", "Each ground state has the lowest of a few collinear magnetic orders, which needn't be the real crystal's.", "A method without structure_from relaxed the crystal itself. Its time sums all of its runs on this crystal, with any search of magnetic orders. A method with structure_from starts from that ground state, whose runs its time leaves out, and so does one with relaxed_again_from, which then relaxes the crystal by its own method. Runs on elements and free atoms, which many crystals share, are mostly left out too. Machines differ, so like runs' times can differ severalfold. K-points are counted before symmetry."], "notes_on_several_methods": [{"methods": ["LDA", "AM05", "BLYP", "PBE", "PBEsol", "revPBE", "RPBE", "optB86b-vdW", "optB88-vdW", "PBE+D3", "rev-vdW-DF2", "revPBE+D3", "rVV10", "vdW-DF-cx", "vdW-DF2", "vdW-DF3-opt2"], "note": "The ground state's runs didn't search the filling of the open d or f shell, so a state of lower energy, perhaps with a gap, may have been missed."}], "caution": "Some of these results are doubtful; see the notes after them.", "measured": [{"quantity": "volume", "value": 18.22, "conditions": "at an unlisted temperature", "source": "Elliot, Acta Crystallographica B, 2010; COD 2104742"}, {"quantity": "a", "value": 5.289, "conditions": "at an unlisted temperature", "source": "Elliot, Acta Crystallographica B, 2010; COD 2104742"}, {"quantity": "c", "value": 10.422, "conditions": "at an unlisted temperature", "source": "Elliot, Acta Crystallographica B, 2010; COD 2104742"}], "calculated": {"the local density approximation": [{"method": "LDA", "program": "our DFT code", "values": {"volume": 15.88, "a": 5.035, "c": 10.024}, "minus_measured": {"volume": -2.34, "a": -0.254, "c": -0.398}, "volume_above_measured_percent": -12.8, "magnetic_order": "antiferromagnetic", "vCPU_hours": 2.6, "longest_run": "Our DFT code, LDA relaxation (8 atoms, 288 k-points, spin-polarised, 6 steps): 5.9 min on 4 vCPUs (Intel Xeon)"}], "GGAs": [{"method": "AM05", "program": "VASP 6.6.1", "values": {"volume": 16.97, "a": 5.165, "c": 10.18}, "minus_measured": {"volume": -1.25, "a": -0.124, "c": -0.242}, "volume_above_measured_percent": -6.8, "magnetic_order": "antiferromagnetic"}, {"method": "BLYP", "program": "our DFT code", "values": {"volume": 19.14, "a": 5.372, "c": 10.611}, "minus_measured": {"volume": 0.92, "a": 0.083, "c": 0.189}, "volume_above_measured_percent": 5.0, "magnetic_order": "antiferromagnetic", "vCPU_hours": 6.1, "longest_run": "Our DFT code, BLYP relaxation (16 atoms, 120 k-points, spin-polarised, 6 steps): 7.2 min on 16 vCPUs (Intel Xeon)"}, {"method": "PBE", "program": "VASP 6.6.1", "values": {"volume": 17.98, "a": 5.266, "c": 10.375}, "minus_measured": {"volume": -0.24, "a": -0.023, "c": -0.047}, "volume_above_measured_percent": -1.3, "magnetic_order": "antiferromagnetic, undecided"}, {"method": "PBE", "program": "our DFT code", "values": {"volume": 17.96, "a": 5.261, "c": 10.378}, "minus_measured": {"volume": -0.26, "a": -0.028, "c": -0.044}, "volume_above_measured_percent": -1.5, "magnetic_order": "antiferromagnetic", "vCPU_hours": 1.7, "longest_run": "Our DFT code, PBE relaxation (8 atoms, 245 k-points, spin-polarised, 11 steps): 1.7 min on 4 vCPUs (AMD EPYC)"}, {"method": "PBEsol", "program": "our DFT code", "values": {"volume": 16.86, "a": 5.15, "c": 10.171}, "minus_measured": {"volume": -1.36, "a": -0.139, "c": -0.251}, "volume_above_measured_percent": -7.5, "magnetic_order": "antiferromagnetic", "vCPU_hours": 4.2, "longest_run": "Our DFT code, PBEsol relaxation (8 atoms, 245 k-points, spin-polarised, 10 steps): 5.0 min on 4 vCPUs (Intel Xeon)"}, {"method": "PBEsol", "program": "VASP 6.6.1", "values": {"volume": 16.91, "a": 5.16, "c": 10.162}, "minus_measured": {"volume": -1.31, "a": -0.129, "c": -0.26}, "volume_above_measured_percent": -7.2, "magnetic_order": "antiferromagnetic"}, {"method": "revPBE", "program": "our DFT code", "values": {"volume": 18.53, "a": 5.318, "c": 10.485}, "minus_measured": {"volume": 0.31, "a": 0.029, "c": 0.063}, "volume_above_measured_percent": 1.7, "magnetic_order": "antiferromagnetic", "vCPU_hours": 1.6, "longest_run": "Our DFT code, revPBE relaxation (16 atoms, 128 k-points, spin-polarised, 6 steps): 96 s on 16 vCPUs (AMD EPYC)"}, {"method": "RPBE", "program": "our DFT code", "values": {"volume": 18.76, "a": 5.338, "c": 10.537}, "minus_measured": {"volume": 0.54, "a": 0.049, "c": 0.115}, "volume_above_measured_percent": 3.0, "magnetic_order": "antiferromagnetic", "vCPU_hours": 1.5, "longest_run": "Our DFT code, RPBE relaxation (8 atoms, 245 k-points, spin-polarised, 9 steps): 85 s on 4 vCPUs (AMD EPYC)"}], "GGAs with dispersion forces": [{"method": "BEEF-vdW", "program": "VASP 6.6.1", "values": {"volume": 18.57, "a": 5.32, "c": 10.496}, "minus_measured": {"volume": 0.35, "a": 0.031, "c": 0.074}, "volume_above_measured_percent": 1.9, "magnetic_order": "antiferromagnetic"}, {"method": "optB86b-vdW", "program": "VASP 6.6.1", "values": {"volume": 17.56, "a": 5.223, "c": 10.296}, "minus_measured": {"volume": -0.66, "a": -0.066, "c": -0.126}, "volume_above_measured_percent": -3.6, "magnetic_order": "antiferromagnetic"}, {"method": "optB88-vdW", "program": "VASP 6.6.1", "values": {"volume": 17.96, "a": 5.267, "c": 10.357}, "minus_measured": {"volume": -0.26, "a": -0.022, "c": -0.065}, "volume_above_measured_percent": -1.5, "magnetic_order": "antiferromagnetic"}, {"method": "PBE+D3", "program": "our DFT code", "caution": "Some of these results are doubtful; see the notes after them.", "values": {"volume": 17.13, "a": 5.183, "c": 10.201}, "minus_measured": {"volume": -1.09, "a": -0.106, "c": -0.221}, "volume_above_measured_percent": -6.0, "magnetic_order": "antiferromagnetic", "vCPU_hours": 3.7, "longest_run": "Our DFT code, PBE+D3 single point with band energies (8 atoms, 800 k-points, bands at 756 k-points, spin-polarised): 2.4 min on 16 vCPUs (Intel Xeon)"}, {"method": "rev-vdW-DF2", "program": "VASP 6.6.1", "values": {"volume": 17.6, "a": 5.227, "c": 10.305}, "minus_measured": {"volume": -0.62, "a": -0.062, "c": -0.117}, "volume_above_measured_percent": -3.4, "magnetic_order": "antiferromagnetic"}, {"method": "revPBE+D3", "program": "our DFT code", "caution": "Some of these results are doubtful; see the notes after them.", "values": {"volume": 16.83, "a": 5.158, "c": 10.122}, "minus_measured": {"volume": -1.39, "a": -0.131, "c": -0.3}, "volume_above_measured_percent": -7.6, "magnetic_order": "antiferromagnetic", "vCPU_hours": 4.4, "longest_run": "Our DFT code, revPBE+D3 single point (16 atoms, 128 k-points, spin-polarised, light settings): 3.3 min on 16 vCPUs (Intel Xeon)"}, {"method": "rVV10", "program": "VASP 6.6.1", "values": {"volume": 18.2, "a": 5.289, "c": 10.408}, "minus_measured": {"volume": -0.02, "a": 0.0, "c": -0.014}, "volume_above_measured_percent": -0.1, "magnetic_order": "antiferromagnetic"}, {"method": "vdW-DF-cx", "program": "VASP 6.6.1", "values": {"volume": 17.26, "a": 5.196, "c": 10.227}, "minus_measured": {"volume": -0.96, "a": -0.093, "c": -0.195}, "volume_above_measured_percent": -5.3, "magnetic_order": "antiferromagnetic"}, {"method": "vdW-DF2", "program": "VASP 6.6.1", "values": {"volume": 19.67, "a": 5.426, "c": 10.689}, "minus_measured": {"volume": 1.45, "a": 0.137, "c": 0.267}, "volume_above_measured_percent": 7.9, "magnetic_order": "antiferromagnetic, undecided"}, {"method": "vdW-DF3-opt2", "program": "VASP 6.6.1", "values": {"volume": 17.49, "a": 5.221, "c": 10.266}, "minus_measured": {"volume": -0.73, "a": -0.068, "c": -0.156}, "volume_above_measured_percent": -4.0, "magnetic_order": "antiferromagnetic"}], "meta-GGAs": [{"method": "LAK", "program": "VASP 6.6.1", "values": {"volume": 19.16, "a": 5.368, "c": 10.642}, "minus_measured": {"volume": 0.94, "a": 0.079, "c": 0.22}, "volume_above_measured_percent": 5.2, "magnetic_order": "antiferromagnetic"}, {"method": "MS2", "program": "VASP 6.6.1", "values": {"volume": 17.93, "a": 5.262, "c": 10.361}, "minus_measured": {"volume": -0.29, "a": -0.027, "c": -0.061}, "volume_above_measured_percent": -1.6, "magnetic_order": "antiferromagnetic"}, {"method": "OFR2", "program": "VASP 6.6.1", "values": {"volume": 17.4, "a": 5.21, "c": 10.257}, "minus_measured": {"volume": -0.82, "a": -0.079, "c": -0.165}, "volume_above_measured_percent": -4.5, "magnetic_order": "antiferromagnetic"}, {"method": "revTPSS", "program": "VASP 6.6.1", "values": {"volume": 17.68, "a": 5.243, "c": 10.292}, "minus_measured": {"volume": -0.54, "a": -0.046, "c": -0.13}, "volume_above_measured_percent": -3.0, "magnetic_order": "antiferromagnetic"}, {"method": "r²SCAN", "program": "our DFT code", "values": {"volume": 18.0, "a": 5.262, "c": 10.398}, "minus_measured": {"volume": -0.22, "a": -0.027, "c": -0.024}, "volume_above_measured_percent": -1.2, "magnetic_order": "antiferromagnetic", "vCPU_hours": 2.7, "longest_run": "Our DFT code, r²SCAN relaxation (16 atoms, 60 k-points, spin-polarised, 6 steps): 1.8 min on 16 vCPUs (AMD EPYC)"}, {"method": "r²SCAN", "program": "VASP 6.6.1", "values": {"volume": 17.98, "a": 5.261, "c": 10.391}, "minus_measured": {"volume": -0.24, "a": -0.028, "c": -0.031}, "volume_above_measured_percent": -1.3, "magnetic_order": "antiferromagnetic"}, {"method": "r²SCAN", "program": "ABINIT 10.8.3", "values": {"volume": 18.03, "a": 5.265, "c": 10.409}, "minus_measured": {"volume": -0.19, "a": -0.024, "c": -0.013}, "volume_above_measured_percent": -1.0, "magnetic_order": "antiferromagnetic"}, {"method": "r²SCAN+D3", "program": "our DFT code", "caution": "Some of these results are doubtful; see the notes after them.", "values": {"volume": 17.67, "a": 5.232, "c": 10.329}, "minus_measured": {"volume": -0.55, "a": -0.057, "c": -0.093}, "volume_above_measured_percent": -3.0, "magnetic_order": "antiferromagnetic", "vCPU_hours": 2.1, "longest_run": "Our DFT code, r²SCAN+D3 relaxation (8 atoms, 147 k-points, spin-polarised, 5 steps): 85 s on 16 vCPUs (Intel Xeon)"}, {"method": "r²SCAN+D4", "program": "our DFT code", "values": {"volume": 17.76, "a": 5.24, "c": 10.348}, "minus_measured": {"volume": -0.46, "a": -0.049, "c": -0.074}, "volume_above_measured_percent": -2.5, "magnetic_order": "antiferromagnetic", "vCPU_hours": 2.0, "longest_run": "Our DFT code, r²SCAN+D4 relaxation (16 atoms, 60 k-points, spin-polarised, 6 steps): 93 s on 16 vCPUs (Intel Xeon)"}, {"method": "r²SCAN+rVV10", "program": "our DFT code", "values": {"volume": 17.77, "a": 5.242, "c": 10.348}, "minus_measured": {"volume": -0.45, "a": -0.047, "c": -0.074}, "volume_above_measured_percent": -2.5, "magnetic_order": "antiferromagnetic", "vCPU_hours": 3.1, "longest_run": "Our DFT code, r²SCAN+rVV10 relaxation (8 atoms, 128 k-points, spin-polarised, 9 steps): 2.1 min on 16 vCPUs (Intel Xeon)"}], "functionals with a Hubbard U": [{"method": "PBE+U", "program": "our DFT code", "values": {"volume": 19.12, "a": 5.255, "c": 11.077}, "minus_measured": {"volume": 0.9, "a": -0.034, "c": 0.655}, "volume_above_measured_percent": 4.9, "magnetic_order": "ferrimagnetic", "vCPU_hours": 5.3, "longest_run": "Our DFT code, PBE+U single point (32 atoms, 108 k-points, spin-polarised, light settings): 8.8 min on 16 vCPUs (Intel Xeon)"}], "hybrid functionals": [{"method": "B3LYP", "program": "our DFT code", "values": {"volume": 19.41, "a": 5.405, "c": 10.632}, "minus_measured": {"volume": 1.19, "a": 0.116, "c": 0.21}, "volume_above_measured_percent": 6.5, "magnetic_order": "antiferromagnetic", "vCPU_hours": 8.8, "longest_run": "Our DFT code, B3LYP relaxation (8 atoms, 75 k-points, spin-polarised, 5 steps): 9.1 min on 16 vCPUs (Intel Xeon)"}, {"method": "HSE06", "program": "our DFT code", "values": {"volume": 18.65, "a": 5.328, "c": 10.511}, "minus_measured": {"volume": 0.43, "a": 0.039, "c": 0.089}, "volume_above_measured_percent": 2.4, "magnetic_order": "antiferromagnetic", "vCPU_hours": 8.8, "longest_run": "Our DFT code, HSE06 relaxation (8 atoms, 75 k-points, spin-polarised, 5 steps): 5.2 min on 16 vCPUs (Intel Xeon)"}, {"method": "HSE06+D3", "program": "our DFT code", "caution": "Some of these results are doubtful; see the notes after them.", "values": {"volume": 17.82, "a": 5.251, "c": 10.344}, "minus_measured": {"volume": -0.4, "a": -0.038, "c": -0.078}, "volume_above_measured_percent": -2.2, "magnetic_order": "antiferromagnetic", "vCPU_hours": 8.0, "longest_run": "Our DFT code, HSE06+D3 relaxation (8 atoms, 75 k-points, spin-polarised, 4 steps): 6.1 min on 16 vCPUs (Intel Xeon)"}, {"method": "HSEsol", "program": "our DFT code", "values": {"volume": 17.95, "a": 5.261, "c": 10.377}, "minus_measured": {"volume": -0.27, "a": -0.028, "c": -0.045}, "volume_above_measured_percent": -1.5, "magnetic_order": "antiferromagnetic", "vCPU_hours": 8.5, "longest_run": "Our DFT code, HSEsol relaxation (8 atoms, 75 k-points, spin-polarised, 4 steps): 5.5 min on 16 vCPUs (AMD EPYC)"}, {"method": "PBE0", "program": "our DFT code", "values": {"volume": 18.62, "a": 5.325, "c": 10.508}, "minus_measured": {"volume": 0.4, "a": 0.036, "c": 0.086}, "volume_above_measured_percent": 2.2, "magnetic_order": "antiferromagnetic", "vCPU_hours": 13, "longest_run": "Our DFT code, PBE0 single point (8 atoms, 75 k-points, spin-polarised): 14 min on 16 vCPUs (Intel Xeon)"}, {"method": "r²SCAN0", "program": "our DFT code", "values": {"volume": 18.58, "a": 5.318, "c": 10.51}, "minus_measured": {"volume": 0.36, "a": 0.029, "c": 0.088}, "volume_above_measured_percent": 2.0, "magnetic_order": "antiferromagnetic", "vCPU_hours": 14, "longest_run": "Our DFT code, r²SCAN0 relaxation (8 atoms, 75 k-points, spin-polarised, 5 steps): 17 min on 16 vCPUs (Intel Xeon)"}, {"method": "r²SCANh", "program": "our DFT code", "values": {"volume": 18.25, "a": 5.286, "c": 10.448}, "minus_measured": {"volume": 0.03, "a": -0.003, "c": 0.026}, "volume_above_measured_percent": 0.1, "magnetic_order": "antiferromagnetic", "vCPU_hours": 8.6, "longest_run": "Our DFT code, r²SCANh relaxation (8 atoms, 75 k-points, spin-polarised, 4 steps): 5.4 min on 16 vCPUs (AMD EPYC)"}]}, "without_a_value": [{"methods": ["SCAN in VASP"], "why": "Our set-up doesn't run it."}, {"methods": ["r²SCAN-L in VASP"], "why": "It gave no result. The electrons settled in another state when the bands were calculated."}], "notes_on_the_results": {"notes_on_several_methods": [{"methods": ["PBE+D3", "revPBE+D3", "r²SCAN+D3", "HSE06+D3"], "note": "D3's coefficients change steeply with this crystal's size, which may have given it a false cell, energy, modulus or magnetic order."}]}}